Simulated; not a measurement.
{"formula": "ZrGeO4", "space_group": "I4_1/a", "property": "cell", "units": {"volume": "Å³ per atom", "a": "Å", "c": "Å"}, "notes": ["The measured volume is a single paper's, mostly at room temperature, and other papers' can differ from it by 1 or 2%.", "A calculated cell leaves out zero-point and thermal expansion, unless its method names them.", "The starting structure is a measured one from the Crystallography Open Database, with 12 atoms in the primitive cell.", "A method without structure_from relaxed the crystal itself. Its time sums all of its runs on this crystal, with any search of magnetic orders. A method with structure_from starts from that ground state, whose runs its time leaves out, and so does one with relaxed_again_from, which then relaxes the crystal by its own method. Runs on elements and free atoms, which many crystals share, are mostly left out too. Machines differ, so like runs' times can differ severalfold. K-points are counted before symmetry."], "measured": [{"quantity": "volume", "value": 10.41, "conditions": "at an unlisted temperature", "source": "Ennaciri et al., Materials Research Bulletin 19, 793, 1984; COD 1542115"}, {"quantity": "a", "value": 4.866, "conditions": "at an unlisted temperature", "source": "Ennaciri et al., Materials Research Bulletin 19, 793, 1984; COD 1542115"}, {"quantity": "c", "value": 10.55, "conditions": "at an unlisted temperature", "source": "Ennaciri et al., Materials Research Bulletin 19, 793, 1984; COD 1542115"}], "calculated": {"the local density approximation": [{"method": "LDA", "program": "our DFT code", "values": {"volume": 10.14, "a": 4.83, "c": 10.427}, "minus_measured": {"volume": -0.27, "a": -0.036, "c": -0.123}, "volume_above_measured_percent": -2.6, "vCPU_hours": 0.092, "longest_run": "Our DFT code, LDA single point (12 atoms, 432 k-points): 26 s on 4 vCPUs (Intel Xeon)"}], "GGAs": [{"method": "BLYP", "program": "our DFT code", "values": {"volume": 11.08, "a": 4.952, "c": 10.846}, "minus_measured": {"volume": 0.67, "a": 0.086, "c": 0.296}, "volume_above_measured_percent": 6.5, "vCPU_hours": 0.091, "longest_run": "Our DFT code, BLYP single point (12 atoms, 288 k-points): 21 s on 4 vCPUs (Intel Xeon)"}, {"method": "PBE", "program": "our DFT code", "values": {"volume": 10.75, "a": 4.912, "c": 10.698}, "minus_measured": {"volume": 0.34, "a": 0.046, "c": 0.148}, "volume_above_measured_percent": 3.3, "vCPU_hours": 0.073, "longest_run": "Our DFT code, PBE single point with band energies (12 atoms, 75 k-points, bands at 81 k-points): 20 s on 4 vCPUs (Intel Xeon)"}, {"method": "PBEsol", "program": "our DFT code", "values": {"volume": 10.4, "a": 4.867, "c": 10.537}, "minus_measured": {"volume": -0.01, "a": 0.001, "c": -0.013}, "volume_above_measured_percent": -0.1, "vCPU_hours": 0.089, "longest_run": "Our DFT code, PBEsol single point with band energies (12 atoms, 75 k-points, bands at 81 k-points): 27 s on 4 vCPUs (Intel Xeon)"}, {"method": "revPBE", "program": "our DFT code", "values": {"volume": 10.94, "a": 4.933, "c": 10.791}, "minus_measured": {"volume": 0.53, "a": 0.067, "c": 0.241}, "volume_above_measured_percent": 5.1, "vCPU_hours": 0.087, "longest_run": "Our DFT code, revPBE single point (12 atoms, 288 k-points): 20 s on 4 vCPUs (Intel Xeon)"}, {"method": "RPBE", "program": "our DFT code", "values": {"volume": 11.01, "a": 4.941, "c": 10.828}, "minus_measured": {"volume": 0.6, "a": 0.075, "c": 0.278}, "volume_above_measured_percent": 5.8, "vCPU_hours": 0.09, "longest_run": "Our DFT code, RPBE single point with band energies (12 atoms, 75 k-points, bands at 81 k-points): 24 s on 4 vCPUs (Intel Xeon)"}, {"method": "PBEsol, at 300 K with vibrations, on the crystal relaxed again in that", "program": "Our DFT code; the learned potential PET-OMAD; the learned potential PET-MAD; the learned potential PET-OMat", "relaxed_again_from": "r²SCAN", "calculation": "quasi-harmonic phonons", "notes": ["Learned potentials only chose its wavevectors and screened its stability."], "values": {"volume": 10.49}, "details": {"volume": "and 10.40 without them"}, "minus_measured": {"volume": 0.08}, "vCPU_hours": 1.3, "longest_run": "Our DFT code, PBEsol single point (24 atoms, 48 k-points): 45 s on 4 vCPUs (Intel Xeon)"}], "GGAs with dispersion forces": [{"method": "BEEF-vdW", "program": "VASP 6.6.1", "values": {"volume": 10.85, "a": 4.921, "c": 10.753}, "minus_measured": {"volume": 0.44, "a": 0.055, "c": 0.203}, "volume_above_measured_percent": 4.2}, {"method": "optB86b-vdW", "program": "VASP 6.6.1", "values": {"volume": 10.56, "a": 4.889, "c": 10.604}, "minus_measured": {"volume": 0.15, "a": 0.023, "c": 0.054}, "volume_above_measured_percent": 1.5}, {"method": "optB88-vdW", "program": "VASP 6.6.1", "values": {"volume": 10.68, "a": 4.904, "c": 10.653}, "minus_measured": {"volume": 0.27, "a": 0.038, "c": 0.103}, "volume_above_measured_percent": 2.6}, {"method": "PBE+D3", "program": "our DFT code", "values": {"volume": 10.57, "a": 4.89, "c": 10.613}, "minus_measured": {"volume": 0.16, "a": 0.024, "c": 0.063}, "volume_above_measured_percent": 1.6, "vCPU_hours": 0.076, "longest_run": "Our DFT code, PBE+D3 single point with band energies (12 atoms, 75 k-points, bands at 81 k-points): 13 s on 4 vCPUs (Intel Xeon)"}, {"method": "rev-vdW-DF2", "program": "VASP 6.6.1", "values": {"volume": 10.59, "a": 4.892, "c": 10.615}, "minus_measured": {"volume": 0.18, "a": 0.026, "c": 0.065}, "volume_above_measured_percent": 1.7}, {"method": "revPBE+D3", "program": "our DFT code", "values": {"volume": 10.57, "a": 4.89, "c": 10.614}, "minus_measured": {"volume": 0.16, "a": 0.024, "c": 0.064}, "volume_above_measured_percent": 1.6, "vCPU_hours": 0.088, "longest_run": "Our DFT code, revPBE+D3 single point (12 atoms, 288 k-points): 20 s on 4 vCPUs (Intel Xeon)"}, {"method": "rVV10", "program": "VASP 6.6.1", "values": {"volume": 10.92, "a": 4.94, "c": 10.735}, "minus_measured": {"volume": 0.51, "a": 0.074, "c": 0.185}, "volume_above_measured_percent": 4.9}, {"method": "vdW-DF-cx", "program": "VASP 6.6.1", "values": {"volume": 10.46, "a": 4.875, "c": 10.561}, "minus_measured": {"volume": 0.05, "a": 0.009, "c": 0.011}, "volume_above_measured_percent": 0.5}, {"method": "vdW-DF2", "program": "VASP 6.6.1", "values": {"volume": 11.33, "a": 4.992, "c": 10.912}, "minus_measured": {"volume": 0.92, "a": 0.126, "c": 0.362}, "volume_above_measured_percent": 8.9}, {"method": "vdW-DF3-opt2", "program": "VASP 6.6.1", "values": {"volume": 10.55, "a": 4.887, "c": 10.598}, "minus_measured": {"volume": 0.14, "a": 0.021, "c": 0.048}, "volume_above_measured_percent": 1.3}], "meta-GGAs": [{"method": "LAK", "program": "VASP 6.6.1", "values": {"volume": 10.77, "a": 4.909, "c": 10.73}, "minus_measured": {"volume": 0.36, "a": 0.043, "c": 0.18}, "volume_above_measured_percent": 3.5}, {"method": "MS2", "program": "VASP 6.6.1", "values": {"volume": 10.46, "a": 4.87, "c": 10.585}, "minus_measured": {"volume": 0.05, "a": 0.004, "c": 0.035}, "volume_above_measured_percent": 0.5}, {"method": "revTPSS", "program": "VASP 6.6.1", "values": {"volume": 10.6, "a": 4.899, "c": 10.595}, "minus_measured": {"volume": 0.19, "a": 0.033, "c": 0.045}, "volume_above_measured_percent": 1.8}, {"method": "r²SCAN", "program": "our DFT code", "values": {"volume": 10.48, "a": 4.872, "c": 10.595}, "minus_measured": {"volume": 0.07, "a": 0.006, "c": 0.045}, "volume_above_measured_percent": 0.7, "vCPU_hours": 0.082, "longest_run": "Our DFT code, r²SCAN single point with band energies (12 atoms, 75 k-points, bands at 81 k-points): 21 s on 4 vCPUs (Intel Xeon)"}, {"method": "r²SCAN", "program": "VASP 6.6.1", "values": {"volume": 10.51, "a": 4.878, "c": 10.6}, "minus_measured": {"volume": 0.1, "a": 0.012, "c": 0.05}, "volume_above_measured_percent": 1.0}, {"method": "r²SCAN+D3", "program": "our DFT code", "values": {"volume": 10.4, "a": 4.863, "c": 10.557}, "minus_measured": {"volume": -0.01, "a": -0.003, "c": 0.007}, "volume_above_measured_percent": -0.1, "vCPU_hours": 0.1, "longest_run": "Our DFT code, r²SCAN+D3 single point with band energies (12 atoms, 75 k-points, bands at 81 k-points): 23 s on 4 vCPUs (Intel Xeon)"}, {"method": "r²SCAN+D4", "program": "our DFT code", "values": {"volume": 10.42, "a": 4.864, "c": 10.564}, "minus_measured": {"volume": 0.01, "a": -0.002, "c": 0.014}, "volume_above_measured_percent": 0.1, "vCPU_hours": 0.091, "longest_run": "Our DFT code, r²SCAN+D4 single point with band energies (12 atoms, 75 k-points, bands at 30 k-points): 17 s on 4 vCPUs (Intel Xeon)"}, {"method": "r²SCAN+rVV10", "program": "our DFT code", "values": {"volume": 10.41, "a": 4.864, "c": 10.557}, "minus_measured": {"volume": 0.0, "a": -0.002, "c": 0.007}, "volume_above_measured_percent": 0.0, "vCPU_hours": 0.047, "longest_run": "Our DFT code, r²SCAN+rVV10 single point (12 atoms, 75 k-points, spin-polarised): 10 s on 4 vCPUs (Intel Xeon Platinum 8259CL)"}, {"method": "SCAN", "program": "VASP 6.6.1", "values": {"volume": 10.48, "a": 4.874, "c": 10.588}, "minus_measured": {"volume": 0.07, "a": 0.008, "c": 0.038}, "volume_above_measured_percent": 0.7}, {"method": "r²SCAN, at 300 K with vibrations", "program": "Our DFT code; the learned potential PET-OMAD; the learned potential PET-MAD; the learned potential PET-OMat", "structure_from": "r²SCAN", "calculation": "quasi-harmonic phonons", "notes": ["Learned potentials only chose its wavevectors and screened its stability."], "values": {"volume": 10.57}, "details": {"volume": "and 10.48 without them"}, "minus_measured": {"volume": 0.16}, "vCPU_hours": 1.8, "longest_run": "Our DFT code, r²SCAN single point (24 atoms, 48 k-points): 65 s on 4 vCPUs (Intel Xeon)"}], "hybrid functionals": [{"method": "B3LYP", "program": "our DFT code", "values": {"volume": 10.69, "a": 4.9, "c": 10.688}, "minus_measured": {"volume": 0.28, "a": 0.034, "c": 0.138}, "volume_above_measured_percent": 2.8, "vCPU_hours": 0.31, "longest_run": "Our DFT code, B3LYP relaxation (12 atoms, 32 k-points, 6 steps): 35 s on 16 vCPUs (Intel Xeon)"}, {"method": "HSE06", "program": "our DFT code", "values": {"volume": 10.39, "a": 4.862, "c": 10.555}, "minus_measured": {"volume": -0.02, "a": -0.004, "c": 0.005}, "volume_above_measured_percent": -0.1, "vCPU_hours": 0.22, "longest_run": "Our DFT code, HSE06 relaxation (12 atoms, 32 k-points, 5 steps): 19 s on 16 vCPUs (AMD EPYC)"}, {"method": "HSE06+D3", "program": "our DFT code", "values": {"volume": 10.2, "a": 4.837, "c": 10.462}, "minus_measured": {"volume": -0.21, "a": -0.029, "c": -0.088}, "volume_above_measured_percent": -2.0, "vCPU_hours": 0.32, "longest_run": "Our DFT code, HSE06+D3 relaxation (12 atoms, 32 k-points, 5 steps): 28 s on 16 vCPUs (Intel Xeon)"}, {"method": "HSEsol", "program": "our DFT code", "values": {"volume": 10.17, "a": 4.832, "c": 10.458}, "minus_measured": {"volume": -0.24, "a": -0.034, "c": -0.092}, "volume_above_measured_percent": -2.3, "vCPU_hours": 0.47, "longest_run": "Our DFT code, HSEsol relaxation (12 atoms, 32 k-points, 6 steps): 61 s on 16 vCPUs (Intel Xeon)"}, {"method": "PBE0", "program": "our DFT code", "values": {"volume": 10.39, "a": 4.862, "c": 10.554}, "minus_measured": {"volume": -0.02, "a": -0.004, "c": 0.004}, "volume_above_measured_percent": -0.1, "vCPU_hours": 0.24, "longest_run": "Our DFT code, PBE0 relaxation (12 atoms, 32 k-points, 5 steps): 22 s on 16 vCPUs (Intel Xeon)"}, {"method": "r²SCAN0", "program": "our DFT code", "values": {"volume": 10.27, "a": 4.842, "c": 10.512}, "minus_measured": {"volume": -0.14, "a": -0.024, "c": -0.038}, "volume_above_measured_percent": -1.3, "vCPU_hours": 0.39, "longest_run": "Our DFT code, r²SCAN0 relaxation (12 atoms, 32 k-points, 5 steps): 54 s on 16 vCPUs (Intel Xeon)"}, {"method": "r²SCANh", "program": "our DFT code", "values": {"volume": 10.39, "a": 4.86, "c": 10.561}, "minus_measured": {"volume": -0.02, "a": -0.006, "c": 0.011}, "volume_above_measured_percent": -0.2, "vCPU_hours": 0.3, "longest_run": "Our DFT code, r²SCAN single point (12 atoms, 288 k-points): 26 s on 4 vCPUs (Intel Xeon)"}], "quantum Monte Carlo and coupled clusters": [{"method": "AFQMC", "program": "Our DFT code; VASP 6.6.1", "structure_from": "r²SCAN", "calculation": "AFQMC on the volume", "qualified_as": {"volume": "in a supercell of 12 atoms, carried to the infinite crystal by the RPA"}, "uncertainty_of_the_calculation": {"volume": 0.11}, "notes": ["Our DFT code calculated the energy by auxiliary-field quantum Monte Carlo (AFQMC) at 9.48, 10.48 and 11.58 Å³ per atom, in a supercell of 12 atoms at one k-point, with a basis made from PBEsol's orbitals. VASP carried it to the infinite crystal by the random-phase approximation (RPA) on Hartree–Fock orbitals. The cell's shape changes as it does under a slight pressure in r²SCAN. At each volume, r²SCAN relaxed the atoms."], "values": {"volume": 10.39}, "minus_measured": {"volume": -0.02}}]}, "without_a_value": [{"methods": ["AM05 in VASP"], "why": "It gave no result. The electrons did not reach self-consistency."}, {"methods": ["OFR2 in VASP"], "why": "Our set-up doesn't run it."}]}